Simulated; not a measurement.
{"formula": "YS", "space_group": "Fm-3m", "property": "cell", "units": {"volume": "Å³ per atom", "a": "Å"}, "notes": ["The measured volume is a single paper's, mostly at room temperature, and other papers' can differ from it by 1 or 2%.", "A calculated cell leaves out zero-point and thermal expansion, unless its method names them.", "The starting structure is a measured one from the Crystallography Open Database, with 2 atoms in the primitive cell.", "A method without structure_from relaxed the crystal itself. Its time sums all of its runs on this crystal, with any search of magnetic orders. A method with structure_from starts from that ground state, whose runs its time leaves out, and so does one with relaxed_again_from, which then relaxes the crystal by its own method. Runs on elements and free atoms, which many crystals share, are mostly left out too. Machines differ, so like runs' times can differ severalfold. K-points are counted before symmetry."], "measured": [{"quantity": "volume", "value": 20.65, "conditions": "at an unlisted temperature", "source": "High Temperature Science 2, 398, 1970; COD 1539528"}, {"quantity": "a", "value": 5.487, "conditions": "at an unlisted temperature", "source": "High Temperature Science 2, 398, 1970; COD 1539528"}], "calculated": {"the local density approximation": [{"method": "LDA", "program": "our DFT code", "values": {"volume": 19.87, "a": 5.417}, "minus_measured": {"volume": -0.78, "a": -0.07}, "volume_above_measured_percent": -3.8, "vCPU_hours": 0.024, "longest_run": "Our DFT code, LDA relaxation (2 atoms, 13×13×13 k-mesh, 5 steps): 6 s on 4 vCPUs (AMD EPYC)"}], "GGAs": [{"method": "BLYP", "program": "our DFT code", "values": {"volume": 22.17, "a": 5.619}, "minus_measured": {"volume": 1.52, "a": 0.132}, "volume_above_measured_percent": 7.4, "vCPU_hours": 0.029, "longest_run": "Our DFT code, BLYP relaxation (2 atoms, 17×17×17 k-mesh, 4 steps): 8 s on 4 vCPUs (AMD EPYC)"}, {"method": "PBE", "program": "our DFT code", "values": {"volume": 21.13, "a": 5.529}, "minus_measured": {"volume": 0.48, "a": 0.042}, "volume_above_measured_percent": 2.3, "vCPU_hours": 0.026, "longest_run": "Our DFT code, PBE relaxation (2 atoms, 17×17×17 k-mesh, 4 steps): 8 s on 4 vCPUs (Intel Xeon)"}, {"method": "PBEsol", "program": "our DFT code", "values": {"volume": 20.34, "a": 5.459}, "minus_measured": {"volume": -0.31, "a": -0.028}, "volume_above_measured_percent": -1.5, "vCPU_hours": 0.028, "longest_run": "Our DFT code, PBEsol relaxation (2 atoms, 17×17×17 k-mesh, 4 steps): 8 s on 4 vCPUs (Intel Xeon)"}, {"method": "revPBE", "program": "our DFT code", "values": {"volume": 21.51, "a": 5.562}, "minus_measured": {"volume": 0.86, "a": 0.075}, "volume_above_measured_percent": 4.2, "vCPU_hours": 0.026, "longest_run": "Our DFT code, revPBE relaxation (2 atoms, 17×17×17 k-mesh, 4 steps): 8 s on 4 vCPUs (Intel Xeon)"}, {"method": "RPBE", "program": "our DFT code", "values": {"volume": 21.66, "a": 5.575}, "minus_measured": {"volume": 1.01, "a": 0.088}, "volume_above_measured_percent": 4.9, "vCPU_hours": 0.024, "longest_run": "Our DFT code, RPBE relaxation (2 atoms, 17×17×17 k-mesh, 4 steps): 7 s on 4 vCPUs (Intel Xeon)"}, {"method": "PBEsol, at 300 K with vibrations, on the crystal relaxed again in that", "program": "Our DFT code; the learned potential PET-OMAD; the learned potential PET-MAD; the learned potential PET-OMat", "relaxed_again_from": "r²SCAN", "calculation": "quasi-harmonic phonons", "notes": ["Learned potentials only chose its wavevectors and screened its stability."], "values": {"volume": 20.58}, "details": {"volume": "and 20.34 without them"}, "minus_measured": {"volume": -0.07}, "vCPU_hours": 0.28, "longest_run": "Our DFT code, PBEsol single point (8 atoms, 196 k-points, 525 eV cutoff): 16 s on 4 vCPUs (Intel Xeon)"}], "GGAs with dispersion forces": [{"method": "BEEF-vdW", "program": "VASP 6.6.1", "values": {"volume": 21.28, "a": 5.542}, "minus_measured": {"volume": 0.63, "a": 0.055}, "volume_above_measured_percent": 3.0}, {"method": "optB86b-vdW", "program": "VASP 6.6.1", "values": {"volume": 20.76, "a": 5.497}, "minus_measured": {"volume": 0.11, "a": 0.01}, "volume_above_measured_percent": 0.5}, {"method": "PBE+D3", "program": "our DFT code", "values": {"volume": 20.43, "a": 5.467}, "minus_measured": {"volume": -0.22, "a": -0.02}, "volume_above_measured_percent": -1.1, "vCPU_hours": 0.022, "longest_run": "Our DFT code, PBE+D3 relaxation (2 atoms, 13×13×13 k-mesh, 5 steps): 5 s on 4 vCPUs (Intel Xeon)"}, {"method": "rev-vdW-DF2", "program": "VASP 6.6.1", "values": {"volume": 20.81, "a": 5.501}, "minus_measured": {"volume": 0.16, "a": 0.014}, "volume_above_measured_percent": 0.8}, {"method": "revPBE+D3", "program": "our DFT code", "values": {"volume": 20.14, "a": 5.441}, "minus_measured": {"volume": -0.51, "a": -0.046}, "volume_above_measured_percent": -2.5, "vCPU_hours": 0.024, "longest_run": "Our DFT code, revPBE+D3 relaxation (2 atoms, 17×17×17 k-mesh, 4 steps): 6 s on 4 vCPUs (AMD EPYC)"}, {"method": "rVV10", "program": "VASP 6.6.1", "values": {"volume": 21.61, "a": 5.571}, "minus_measured": {"volume": 0.96, "a": 0.084}, "volume_above_measured_percent": 4.7}, {"method": "vdW-DF-cx", "program": "VASP 6.6.1", "values": {"volume": 20.52, "a": 5.476}, "minus_measured": {"volume": -0.13, "a": -0.011}, "volume_above_measured_percent": -0.6}, {"method": "vdW-DF2", "program": "VASP 6.6.1", "values": {"volume": 22.65, "a": 5.659}, "minus_measured": {"volume": 2.0, "a": 0.172}, "volume_above_measured_percent": 9.7}, {"method": "vdW-DF3-opt2", "program": "VASP 6.6.1", "values": {"volume": 20.72, "a": 5.493}, "minus_measured": {"volume": 0.07, "a": 0.006}, "volume_above_measured_percent": 0.3}], "meta-GGAs": [{"method": "LAK", "program": "VASP 6.6.1", "values": {"volume": 21.81, "a": 5.588}, "minus_measured": {"volume": 1.16, "a": 0.101}, "volume_above_measured_percent": 5.6}, {"method": "MS2", "program": "VASP 6.6.1", "values": {"volume": 20.93, "a": 5.512}, "minus_measured": {"volume": 0.28, "a": 0.025}, "volume_above_measured_percent": 1.4}, {"method": "revTPSS", "program": "VASP 6.6.1", "values": {"volume": 20.96, "a": 5.514}, "minus_measured": {"volume": 0.31, "a": 0.027}, "volume_above_measured_percent": 1.5}, {"method": "r²SCAN", "program": "our DFT code", "values": {"volume": 21.09, "a": 5.526}, "minus_measured": {"volume": 0.44, "a": 0.039}, "volume_above_measured_percent": 2.1, "vCPU_hours": 0.039, "longest_run": "Our DFT code, r²SCAN relaxation (2 atoms, 17×17×17 k-mesh, 4 steps): 10 s on 4 vCPUs (Intel Xeon)"}, {"method": "r²SCAN", "program": "VASP 6.6.1", "values": {"volume": 21.1, "a": 5.527}, "minus_measured": {"volume": 0.45, "a": 0.04}, "volume_above_measured_percent": 2.2}, {"method": "r²SCAN+D3", "program": "our DFT code", "values": {"volume": 20.78, "a": 5.498}, "minus_measured": {"volume": 0.13, "a": 0.011}, "volume_above_measured_percent": 0.6, "vCPU_hours": 0.04, "longest_run": "Our DFT code, r²SCAN+D3 relaxation (2 atoms, 17×17×17 k-mesh, 4 steps): 12 s on 4 vCPUs (Intel Xeon)"}, {"method": "r²SCAN+D4", "program": "our DFT code", "values": {"volume": 20.9, "a": 5.509}, "minus_measured": {"volume": 0.25, "a": 0.022}, "volume_above_measured_percent": 1.2, "vCPU_hours": 0.043, "longest_run": "Our DFT code, r²SCAN+D4 relaxation (2 atoms, 17×17×17 k-mesh, 4 steps): 10 s on 4 vCPUs (AMD EPYC)"}, {"method": "r²SCAN+rVV10", "program": "our DFT code", "values": {"volume": 20.89, "a": 5.508}, "minus_measured": {"volume": 0.24, "a": 0.021}, "volume_above_measured_percent": 1.2, "vCPU_hours": 0.047, "longest_run": "Our DFT code, r²SCAN+rVV10 relaxation (2 atoms, 13×13×13 k-mesh, 5 steps): 11 s on 4 vCPUs (Intel Xeon)"}, {"method": "SCAN", "program": "VASP 6.6.1", "values": {"volume": 21.07, "a": 5.524}, "minus_measured": {"volume": 0.42, "a": 0.037}, "volume_above_measured_percent": 2.0}, {"method": "r²SCAN, at 300 K with vibrations", "program": "Our DFT code; the learned potential PET-OMAD; the learned potential PET-MAD; the learned potential PET-OMat", "structure_from": "r²SCAN", "calculation": "quasi-harmonic phonons", "notes": ["Learned potentials only chose its wavevectors and screened its stability."], "values": {"volume": 21.35}, "details": {"volume": "and 21.09 without them"}, "minus_measured": {"volume": 0.7}, "vCPU_hours": 0.47, "longest_run": "Our DFT code, r²SCAN single point (8 atoms, 180 k-points): 37 s on 4 vCPUs (Intel Xeon)"}], "hybrid functionals": [{"method": "B3LYP", "program": "our DFT code", "values": {"volume": 21.69, "a": 5.577}, "minus_measured": {"volume": 1.04, "a": 0.09}, "volume_above_measured_percent": 5.0, "vCPU_hours": 0.43, "longest_run": "Our DFT code, B3LYP relaxation (2 atoms, 1,024 k-points, 5 steps): 78 s on 16 vCPUs (Intel Xeon)"}, {"method": "HSE06", "program": "our DFT code", "values": {"volume": 20.85, "a": 5.504}, "minus_measured": {"volume": 0.2, "a": 0.017}, "volume_above_measured_percent": 1.0, "vCPU_hours": 0.41, "longest_run": "Our DFT code, HSE06 relaxation (2 atoms, 1,024 k-points, 4 steps): 73 s on 16 vCPUs (Intel Xeon)"}, {"method": "HSE06+D3", "program": "our DFT code", "values": {"volume": 19.96, "a": 5.425}, "minus_measured": {"volume": -0.69, "a": -0.062}, "volume_above_measured_percent": -3.4, "vCPU_hours": 0.38, "longest_run": "Our DFT code, HSE06+D3 relaxation (2 atoms, 1,024 k-points, 5 steps): 65 s on 16 vCPUs (AMD EPYC)"}, {"method": "HSEsol", "program": "our DFT code", "values": {"volume": 20.33, "a": 5.458}, "minus_measured": {"volume": -0.32, "a": -0.029}, "volume_above_measured_percent": -1.6, "vCPU_hours": 0.48, "longest_run": "Our DFT code, HSEsol relaxation (2 atoms, 1,024 k-points, 5 steps): 89 s on 16 vCPUs (Intel Xeon)"}, {"method": "PBE0", "program": "our DFT code", "values": {"volume": 20.82, "a": 5.502}, "minus_measured": {"volume": 0.17, "a": 0.015}, "volume_above_measured_percent": 0.8, "vCPU_hours": 0.26, "longest_run": "Our DFT code, PBE0 relaxation (2 atoms, 1,024 k-points, 4 steps): 40 s on 16 vCPUs (AMD EPYC)"}, {"method": "r²SCAN0", "program": "our DFT code", "values": {"volume": 20.88, "a": 5.508}, "minus_measured": {"volume": 0.23, "a": 0.021}, "volume_above_measured_percent": 1.1, "vCPU_hours": 0.74, "longest_run": "Our DFT code, r²SCAN0 relaxation (2 atoms, 1,024 k-points, 4 steps): 2.5 min on 16 vCPUs (Intel Xeon)"}, {"method": "r²SCANh", "program": "our DFT code", "values": {"volume": 21.01, "a": 5.518}, "minus_measured": {"volume": 0.36, "a": 0.031}, "volume_above_measured_percent": 1.7, "vCPU_hours": 0.42, "longest_run": "Our DFT code, r²SCANh relaxation (2 atoms, 1,024 k-points, 4 steps): 77 s on 16 vCPUs (Intel Xeon)"}]}, "without_a_value": [{"methods": ["AM05 in VASP"], "why": "Our set-up doesn't run it."}, {"methods": ["optB88-vdW in VASP"], "why": "Our set-up doesn't run it."}, {"methods": ["OFR2 in VASP"], "why": "Our set-up doesn't run it."}, {"methods": ["AFQMC on the volume, on r²SCAN in our DFT code"], "why": "Our set-up doesn't run it: As it's set up here, AFQMC walks closed shells at one k-point, so it takes only an insulator without moments, and this crystal isn't one."}]}